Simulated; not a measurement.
{"formula": "SrCO3", "space_group": "Pnma", "property": "heat capacity and entropy", "units": {"heat capacity": "J/(K·mol of atoms)", "standard entropy": "J/(K·mol of atoms)"}, "notes": ["A measured heat capacity is at constant pressure, and so tends to lie above one at constant volume. It also includes any share of the spins and of the conduction electrons.", "A measured entropy includes any share of the spins and of the conduction electrons, and what expansion adds, which a value at a fixed volume leaves out.", "The starting structure is a measured one from the Crystallography Open Database, with 20 atoms in the primitive cell.", "A method without structure_from relaxed the crystal itself. Its time sums all of its runs on this crystal, with any search of magnetic orders. A method with structure_from starts from that ground state, whose runs its time leaves out, and so does one with relaxed_again_from, which then relaxes the crystal by its own method. Runs on elements and free atoms, which many crystals share, are mostly left out too. Machines differ, so like runs' times can differ severalfold. K-points are counted before symmetry."], "measured": [{"quantity": "heat capacity", "value": 17.3, "conditions": "at 298.15 K, by calorimetry", "source": "Gurevich, Geochemistry International, 2001"}, {"quantity": "standard entropy", "value": 20, "conditions": "at 298.15 K, from the measured heat capacity", "source": "Gurevich, Geochemistry International, 2001"}], "calculated": {"learned potentials": [{"method": "PET-MAD, quasi-harmonic to first order, at constant pressure, on a structure that the potential relaxed and DFT didn't, at 300 K", "program": "the learned potential PET-MAD", "relaxed_again_from": "r²SCAN", "calculation": "quasi-harmonic phonons in a learned potential", "values": {"heat capacity": 17.0}, "minus_measured": {"heat capacity": -0.3}, "vCPU_hours": 0.48, "longest_run": "The learned potential PET-MAD, relaxation, and quasi-harmonic phonons in supercells (20-atom unit cell): 6.9 min on 4 vCPUs (Intel Xeon)"}, {"method": "PET-OMAD, quasi-harmonic to first order, at constant pressure, on a structure that the potential relaxed and DFT didn't, at 300 K", "program": "the learned potential PET-OMAD", "relaxed_again_from": "r²SCAN", "calculation": "quasi-harmonic phonons in a learned potential", "values": {"heat capacity": 17.1}, "minus_measured": {"heat capacity": -0.2}, "vCPU_hours": 0.28, "longest_run": "The learned potential PET-OMAD, relaxation, and quasi-harmonic phonons in supercells (20-atom unit cell): 4.0 min on 4 vCPUs (Intel Xeon)"}, {"method": "PET-OMat, quasi-harmonic to first order, at constant pressure, on a structure that the potential relaxed and DFT didn't, at 300 K", "program": "the learned potential PET-OMat", "relaxed_again_from": "r²SCAN", "calculation": "quasi-harmonic phonons in a learned potential", "values": {"heat capacity": 17.3}, "minus_measured": {"heat capacity": 0.0}, "vCPU_hours": 0.3, "longest_run": "The learned potential PET-OMat, relaxation, and quasi-harmonic phonons in supercells (20-atom unit cell): 4.2 min on 4 vCPUs (Intel Xeon)"}], "GGAs": [{"method": "PBEsol, quasi-harmonic to first order, at constant pressure, with the electrons' part, if any, at 300 K, on the crystal relaxed again in that", "program": "The DFT code; the learned potential PET-OMAD; the learned potential PET-MAD; the learned potential PET-OMat", "relaxed_again_from": "r²SCAN", "calculation": "quasi-harmonic phonons", "notes": ["Learned potentials only chose its wavevectors and screened its stability."], "values": {"heat capacity": 17.0}, "minus_measured": {"heat capacity": -0.3}, "vCPU_hours": 1.3, "longest_run": "PBEsol single point (40 atoms, 20 k-points): 45 s on 4 vCPUs (Intel Xeon)"}], "meta-GGAs": [{"method": "r²SCAN, quasi-harmonic to first order, at constant pressure, with the electrons' part, if any, at 300 K", "program": "The DFT code; the learned potential PET-OMAD; the learned potential PET-MAD; the learned potential PET-OMat", "structure_from": "r²SCAN", "calculation": "quasi-harmonic phonons", "notes": ["Learned potentials only chose its wavevectors and screened its stability."], "values": {"heat capacity": 16.8}, "minus_measured": {"heat capacity": -0.5}, "vCPU_hours": 2.1, "longest_run": "r²SCAN single point (40 atoms, 20 k-points): 37 s on 16 vCPUs (Intel Xeon)"}]}}